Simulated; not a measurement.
{"formula": "MoBr3", "space_group": "Pmmn", "property": "cell", "units": {"volume": "Å³ per atom", "a": "Å", "b": "Å", "c": "Å"}, "notes": ["The measured volume is a single paper's, mostly at room temperature, and other papers' can differ from it by 1 or 2%.", "A calculated cell leaves out zero-point and thermal expansion, unless its method names them.", "The starting structure is a measured one from the Crystallography Open Database, with 16 atoms in the primitive cell.", "The ground states with a U are in r²SCAN+U+rVV10 (U = 2.7 eV on Mo) and PBE+U (U = 4.38 eV on Mo).", "Each ground state has the lowest of a few collinear magnetic orders, which needn't be the real crystal's.", "A method without structure_from relaxed the crystal itself. Its time sums all of its runs on this crystal, with any search of magnetic orders. A method with structure_from starts from that ground state, whose runs its time leaves out, and so does one with relaxed_again_from, which then relaxes the crystal by its own method. Runs on elements and free atoms, which many crystals share, are mostly left out too. Machines differ, so like runs' times can differ severalfold. K-points are counted before symmetry."], "caution": "Some of these results are doubtful; see the notes after them.", "measured": [{"quantity": "volume", "value": 28.7, "conditions": "at 298 K", "source": "Merlino et al., Chemistry of Materials, 2004; COD 4000455"}, {"quantity": "a", "value": 6.077, "conditions": "at 298 K", "source": "Merlino et al., Chemistry of Materials, 2004; COD 4000455"}, {"quantity": "b", "value": 11.442, "conditions": "at 298 K", "source": "Merlino et al., Chemistry of Materials, 2004; COD 4000455"}, {"quantity": "c", "value": 6.605, "conditions": "at 298 K", "source": "Merlino et al., Chemistry of Materials, 2004; COD 4000455"}], "calculated": {"learned potentials": [{"method": "MACE-MPA-0 (a learned potential that was trained on PBE), at its own relaxed structure and not DFT's", "program": "UPET 0.3.1; MACE 0.3.16; ASE 3.30", "calculation": "a look by learned potentials", "qualified_as": {"volume": "in space group P6_3/mcm"}, "notes": ["If its parts are held together only weakly, the volume can be far off, since the energy then changes little with the gaps between them and no potential has dispersion."], "values": {"volume": 32.25}, "minus_measured": {"volume": 3.55}, "vCPU_hours": 0.44, "longest_run": "The learned potentials MACE-MPA-0, PET-MAD, PET-OMat and PET-OMATPES, relaxation in each (30 atoms): 47 s on 4 vCPUs (Intel Xeon)", "time_is_shared_with": ["PET-OMATPES", "PET-OMat"]}, {"method": "PET-OMat (a learned potential that was trained on PBE), at its own relaxed structure and not DFT's", "program": "UPET 0.3.1; MACE 0.3.16; ASE 3.30", "calculation": "a look by learned potentials", "qualified_as": {"volume": "in space group P6_3/mcm"}, "notes": ["If its parts are held together only weakly, the volume can be far off, since the energy then changes little with the gaps between them and no potential has dispersion."], "values": {"volume": 35.65}, "minus_measured": {"volume": 6.95}, "vCPU_hours": 0.44, "longest_run": "The learned potentials MACE-MPA-0, PET-MAD, PET-OMat and PET-OMATPES, relaxation in each (30 atoms): 47 s on 4 vCPUs (Intel Xeon)", "time_is_shared_with": ["PET-OMATPES", "MACE-MPA-0"]}, {"method": "PET-OMATPES (a learned potential that was trained on r²SCAN), at its own relaxed structure and not DFT's", "program": "UPET 0.3.1; MACE 0.3.16; ASE 3.30", "calculation": "a look by learned potentials", "qualified_as": {"volume": "in space group P6_3/mcm"}, "notes": ["If its parts are held together only weakly, the volume can be far off, since the energy then changes little with the gaps between them and no potential has dispersion."], "values": {"volume": 31.14}, "minus_measured": {"volume": 2.44}, "vCPU_hours": 0.44, "longest_run": "The learned potentials MACE-MPA-0, PET-MAD, PET-OMat and PET-OMATPES, relaxation in each (30 atoms): 47 s on 4 vCPUs (Intel Xeon)", "time_is_shared_with": ["PET-OMat", "MACE-MPA-0"]}], "the local density approximation": [{"method": "LDA", "program": "our DFT code", "values": {"volume": 25.69, "a": 5.54, "b": 11.293, "c": 6.569}, "minus_measured": {"volume": -3.01, "a": -0.537, "b": -0.149, "c": -0.036}, "volume_above_measured_percent": -10.5, "magnetic_order": "none", "vCPU_hours": 1.5, "longest_run": "Our DFT code, LDA relaxation (16 atoms, 48 k-points, spin-polarised, 12 steps): 40 s on 16 vCPUs (AMD EPYC)"}], "GGAs": [{"method": "BLYP", "program": "our DFT code", "caution": "Some of these results are doubtful; see the notes after them.", "values": {"volume": 107.3}, "minus_measured": {"volume": 78.6}, "volume_above_measured_percent": 273.8, "magnetic_order": "antiferromagnetic", "vCPU_hours": 9.3, "longest_run": "Our DFT code, BLYP single point with band energies (16 atoms, 30 k-points, bands at 45 k-points, spin-polarised): 4.8 min on 16 vCPUs (AMD EPYC)"}, {"method": "PBE", "program": "VASP 6.6.1", "caution": "Some of these results are doubtful; see the notes after them.", "values": {"volume": 37.31, "a": 6.128, "b": 12.925, "c": 7.538}, "minus_measured": {"volume": 8.61, "a": 0.051, "b": 1.483, "c": 0.933}, "volume_above_measured_percent": 30.0, "magnetic_order": "antiferromagnetic"}, {"method": "PBE", "program": "our DFT code", "caution": "Some of these results are doubtful; see the notes after them.", "values": {"volume": 37.46, "a": 6.127, "b": 12.981, "c": 7.535}, "minus_measured": {"volume": 8.76, "a": 0.05, "b": 1.539, "c": 0.93}, "volume_above_measured_percent": 30.5, "magnetic_order": "antiferromagnetic", "vCPU_hours": 5.9, "longest_run": "Our DFT code, PBE relaxation (32 atoms, 24 k-points, spin-polarised, 13 steps): 93 s on 16 vCPUs (Intel Xeon)"}, {"method": "PBEsol", "program": "our DFT code", "values": {"volume": 29.8, "a": 5.991, "b": 11.716, "c": 6.793}, "minus_measured": {"volume": 1.1, "a": -0.086, "b": 0.274, "c": 0.188}, "volume_above_measured_percent": 3.8, "magnetic_order": "antiferromagnetic", "vCPU_hours": 3.4, "longest_run": "Our DFT code, PBEsol relaxation (16 atoms, 90 k-points, spin-polarised, 2 steps): 60 s on 16 vCPUs (Intel Xeon)"}, {"method": "PBEsol", "program": "VASP 6.6.1", "values": {"volume": 29.81, "a": 5.994, "b": 11.719, "c": 6.791}, "minus_measured": {"volume": 1.11, "a": -0.083, "b": 0.277, "c": 0.186}, "volume_above_measured_percent": 3.9, "magnetic_order": "antiferromagnetic"}, {"method": "revPBE", "program": "our DFT code", "caution": "Some of these results are doubtful; see the notes after them.", "values": {"volume": 52.94, "a": 6.2, "b": 15.351, "c": 8.9}, "minus_measured": {"volume": 24.24, "a": 0.123, "b": 3.909, "c": 2.295}, "volume_above_measured_percent": 84.4, "magnetic_order": "antiferromagnetic", "vCPU_hours": 4.7, "longest_run": "Our DFT code, revPBE relaxation (16 atoms, 48 k-points, 14 steps): 71 s on 4 vCPUs (AMD EPYC)"}, {"method": "RPBE", "program": "our DFT code", "caution": "Some of these results are doubtful; see the notes after them.", "values": {"volume": 44.91, "a": 6.222, "b": 14.122, "c": 8.178}, "minus_measured": {"volume": 16.21, "a": 0.145, "b": 2.68, "c": 1.573}, "volume_above_measured_percent": 56.5, "magnetic_order": "antiferromagnetic", "vCPU_hours": 5.1, "longest_run": "Our DFT code, RPBE single point with band energies (16 atoms, 60 k-points, bands at 81 k-points, spin-polarised): 2.5 min on 16 vCPUs (AMD EPYC)"}], "GGAs with dispersion forces": [{"method": "BEEF-vdW", "program": "VASP 6.6.1", "values": {"volume": 33.01, "a": 6.198, "b": 12.133, "c": 7.022}, "minus_measured": {"volume": 4.31, "a": 0.121, "b": 0.691, "c": 0.417}, "volume_above_measured_percent": 15.0, "magnetic_order": "antiferromagnetic"}, {"method": "optB86b-vdW", "program": "VASP 6.6.1", "values": {"volume": 28.26, "a": 6.021, "b": 11.397, "c": 6.589}, "minus_measured": {"volume": -0.44, "a": -0.056, "b": -0.045, "c": -0.016}, "volume_above_measured_percent": -1.6, "magnetic_order": "antiferromagnetic"}, {"method": "optB88-vdW", "program": "VASP 6.6.1", "values": {"volume": 28.7, "a": 6.072, "b": 11.436, "c": 6.612}, "minus_measured": {"volume": 0.0, "a": -0.005, "b": -0.006, "c": 0.007}, "volume_above_measured_percent": 0.0, "magnetic_order": "antiferromagnetic"}, {"method": "PBE+D3", "program": "our DFT code", "values": {"volume": 28.27, "a": 6.032, "b": 11.389, "c": 6.586}, "minus_measured": {"volume": -0.43, "a": -0.045, "b": -0.053, "c": -0.019}, "volume_above_measured_percent": -1.5, "magnetic_order": "antiferromagnetic", "vCPU_hours": 3.8, "longest_run": "Our DFT code, PBE+D3 single point (16 atoms, 36 k-points, spin-polarised, light settings): 66 s on 4 vCPUs (AMD EPYC)"}, {"method": "rev-vdW-DF2", "program": "VASP 6.6.1", "values": {"volume": 28.34, "a": 6.021, "b": 11.408, "c": 6.6}, "minus_measured": {"volume": -0.36, "a": -0.056, "b": -0.034, "c": -0.005}, "volume_above_measured_percent": -1.3, "magnetic_order": "antiferromagnetic"}, {"method": "revPBE+D3", "program": "our DFT code", "values": {"volume": 27.3, "a": 6.01, "b": 11.213, "c": 6.482}, "minus_measured": {"volume": -1.4, "a": -0.067, "b": -0.229, "c": -0.123}, "volume_above_measured_percent": -4.9, "magnetic_order": "antiferromagnetic", "vCPU_hours": 4.9, "longest_run": "Our DFT code, revPBE+D3 single point (16 atoms, 36 k-points, spin-polarised, light settings): 57 s on 16 vCPUs (Intel Xeon)"}, {"method": "rVV10", "program": "VASP 6.6.1", "values": {"volume": 28.79, "a": 6.137, "b": 11.397, "c": 6.585}, "minus_measured": {"volume": 0.09, "a": 0.06, "b": -0.045, "c": -0.02}, "volume_above_measured_percent": 0.3, "magnetic_order": "antiferromagnetic"}, {"method": "vdW-DF-cx", "program": "VASP 6.6.1", "values": {"volume": 28.23, "a": 5.985, "b": 11.42, "c": 6.608}, "minus_measured": {"volume": -0.47, "a": -0.092, "b": -0.022, "c": 0.003}, "volume_above_measured_percent": -1.7, "magnetic_order": "antiferromagnetic"}, {"method": "vdW-DF2", "program": "VASP 6.6.1", "values": {"volume": 31.77, "a": 6.309, "b": 11.804, "c": 6.825}, "minus_measured": {"volume": 3.07, "a": 0.232, "b": 0.362, "c": 0.22}, "volume_above_measured_percent": 10.7, "magnetic_order": "antiferromagnetic"}, {"method": "vdW-DF3-opt2", "program": "VASP 6.6.1", "values": {"volume": 27.81, "a": 6, "b": 11.324, "c": 6.549}, "minus_measured": {"volume": -0.89, "a": -0.077, "b": -0.118, "c": -0.056}, "volume_above_measured_percent": -3.1, "magnetic_order": "antiferromagnetic"}], "meta-GGAs": [{"method": "LAK", "program": "VASP 6.6.1", "values": {"volume": 30.85}, "minus_measured": {"volume": 2.15}, "volume_above_measured_percent": 7.5, "magnetic_order": "antiferromagnetic"}, {"method": "MS2", "program": "VASP 6.6.1", "values": {"volume": 32.4, "a": 6.115, "b": 12.106, "c": 7.003}, "minus_measured": {"volume": 3.7, "a": 0.038, "b": 0.664, "c": 0.398}, "volume_above_measured_percent": 12.9, "magnetic_order": "antiferromagnetic"}, {"method": "revTPSS", "program": "VASP 6.6.1", "caution": "Some of these results are doubtful; see the notes after them.", "values": {"volume": 45.33, "a": 6.077, "b": 14.3, "c": 8.346}, "minus_measured": {"volume": 16.63, "a": 0.0, "b": 2.858, "c": 1.741}, "volume_above_measured_percent": 57.9, "magnetic_order": "antiferromagnetic"}, {"method": "r²SCAN", "program": "our DFT code", "values": {"volume": 31.34, "a": 6.191, "b": 11.838, "c": 6.842}, "minus_measured": {"volume": 2.64, "a": 0.114, "b": 0.396, "c": 0.237}, "volume_above_measured_percent": 9.2, "magnetic_order": "antiferromagnetic", "vCPU_hours": 7.3, "longest_run": "Our DFT code, r²SCAN relaxation (32 atoms, 40 k-points, spin-polarised, 2 steps): 3.1 min on 16 vCPUs (Intel Xeon)"}, {"method": "r²SCAN", "program": "VASP 6.6.1", "values": {"volume": 31.34, "a": 6.194, "b": 11.839, "c": 6.838}, "minus_measured": {"volume": 2.64, "a": 0.117, "b": 0.397, "c": 0.233}, "volume_above_measured_percent": 9.2, "magnetic_order": "antiferromagnetic"}, {"method": "r²SCAN", "program": "ABINIT 10.8.3", "values": {"volume": 31.39, "a": 6.196, "b": 11.849, "c": 6.84}, "minus_measured": {"volume": 2.69, "a": 0.119, "b": 0.407, "c": 0.235}, "volume_above_measured_percent": 9.3, "magnetic_order": "antiferromagnetic"}, {"method": "r²SCAN+D3", "program": "our DFT code", "values": {"volume": 29.03, "a": 6.139, "b": 11.447, "c": 6.61}, "minus_measured": {"volume": 0.33, "a": 0.062, "b": 0.005, "c": 0.005}, "volume_above_measured_percent": 1.1, "magnetic_order": "antiferromagnetic", "vCPU_hours": 5.6, "longest_run": "Our DFT code, r²SCAN+D3 relaxation (32 atoms, 12 k-points, spin-polarised, 12 steps): 62 s on 16 vCPUs (Intel Xeon)"}, {"method": "r²SCAN+D4", "program": "our DFT code", "values": {"volume": 29.51, "a": 6.152, "b": 11.529, "c": 6.657}, "minus_measured": {"volume": 0.81, "a": 0.075, "b": 0.087, "c": 0.052}, "volume_above_measured_percent": 2.8, "magnetic_order": "antiferromagnetic", "vCPU_hours": 5.2, "longest_run": "Our DFT code, r²SCAN+D4 single point with band energies (16 atoms, 96 k-points, bands at 58 k-points, spin-polarised): 55 s on 16 vCPUs (Intel Xeon)"}, {"method": "r²SCAN+rVV10", "program": "our DFT code", "values": {"volume": 28.68, "a": 6.124, "b": 11.392, "c": 6.577}, "minus_measured": {"volume": -0.02, "a": 0.047, "b": -0.05, "c": -0.028}, "volume_above_measured_percent": -0.1, "magnetic_order": "antiferromagnetic", "vCPU_hours": 5.8, "longest_run": "Our DFT code, r²SCAN+rVV10 relaxation (32 atoms, 12 k-points, spin-polarised, 12 steps): 71 s on 16 vCPUs (AMD EPYC)"}, {"method": "SCAN", "program": "VASP 6.6.1", "values": {"volume": 30.6, "a": 6.194, "b": 11.704, "c": 6.755}, "minus_measured": {"volume": 1.9, "a": 0.117, "b": 0.262, "c": 0.15}, "volume_above_measured_percent": 6.6, "magnetic_order": "antiferromagnetic"}], "functionals with a Hubbard U": [{"method": "PBE+U", "program": "our DFT code", "caution": "Some of these results are doubtful; see the notes after them.", "values": {"volume": 39.63}, "minus_measured": {"volume": 10.93}, "volume_above_measured_percent": 38.1, "magnetic_order": "antiferromagnetic", "vCPU_hours": 1.9, "longest_run": "Our DFT code, PBE+U search for the lowest filling of the orbitals (16 atoms, 8 k-points, spin-polarised, light settings): 80 s on 4 vCPUs (AMD EPYC)"}, {"method": "r²SCAN+U+rVV10", "program": "our DFT code", "values": {"volume": 29.9}, "minus_measured": {"volume": 1.2}, "volume_above_measured_percent": 4.2, "magnetic_order": "antiferromagnetic", "vCPU_hours": 2.4, "longest_run": "Our DFT code, r²SCAN+U+rVV10 search for the lowest filling of the orbitals (16 atoms, 8 k-points, spin-polarised, light settings): 4.7 min on 4 vCPUs (AMD EPYC)"}], "hybrid functionals": [{"method": "B3LYP", "program": "our DFT code", "caution": "Some of these results are doubtful; see the notes after them.", "values": {"volume": 88.74}, "minus_measured": {"volume": 60.04}, "volume_above_measured_percent": 209.2, "magnetic_order": "antiferromagnetic", "vCPU_hours": 22, "longest_run": "Our DFT code, B3LYP relaxation (16 atoms, 18 k-points, spin-polarised, 21 steps): 18 min on 16 vCPUs (AMD EPYC)"}, {"method": "HSE06", "program": "our DFT code", "caution": "Some of these results are doubtful; see the notes after them.", "values": {"volume": 37.39, "a": 6.251, "b": 12.88, "c": 7.431}, "minus_measured": {"volume": 8.69, "a": 0.174, "b": 1.438, "c": 0.826}, "volume_above_measured_percent": 30.3, "magnetic_order": "antiferromagnetic", "vCPU_hours": 12, "longest_run": "Our DFT code, HSE06 single point (16 atoms, 18 k-points, spin-polarised): 4.3 min on 16 vCPUs (Intel Xeon)"}, {"method": "HSE06+D3", "program": "our DFT code", "values": {"volume": 27.75}, "minus_measured": {"volume": -0.95}, "volume_above_measured_percent": -3.3, "magnetic_order": "antiferromagnetic", "vCPU_hours": 9.4, "longest_run": "Our DFT code, HSE06+D3 single point (16 atoms, 18 k-points, spin-polarised): 3.7 min on 16 vCPUs (Intel Xeon)"}, {"method": "HSEsol", "program": "our DFT code", "values": {"volume": 31.1, "a": 6.133, "b": 11.857, "c": 6.844}, "minus_measured": {"volume": 2.4, "a": 0.056, "b": 0.415, "c": 0.239}, "volume_above_measured_percent": 8.4, "magnetic_order": "antiferromagnetic", "vCPU_hours": 21, "longest_run": "Our DFT code, HSEsol relaxation (16 atoms, 18 k-points, spin-polarised, 7 steps): 16 min on 16 vCPUs (AMD EPYC)"}, {"method": "PBE0", "program": "our DFT code", "caution": "Some of these results are doubtful; see the notes after them.", "values": {"volume": 37.46, "a": 6.261, "b": 12.833, "c": 7.459}, "minus_measured": {"volume": 8.76, "a": 0.184, "b": 1.391, "c": 0.854}, "volume_above_measured_percent": 30.5, "magnetic_order": "antiferromagnetic", "vCPU_hours": 14, "longest_run": "Our DFT code, PBE0 relaxation (16 atoms, 18 k-points, spin-polarised, 11 steps): 6.3 min on 16 vCPUs (Intel Xeon)"}, {"method": "r²SCAN0", "program": "our DFT code", "values": {"volume": 31.94}, "minus_measured": {"volume": 3.24}, "volume_above_measured_percent": 11.3, "magnetic_order": "antiferromagnetic", "vCPU_hours": 12, "longest_run": "Our DFT code, r²SCAN0 relaxation (16 atoms, 18 k-points, spin-polarised, 7 steps): 4.2 min on 16 vCPUs (AMD EPYC)"}, {"method": "r²SCANh", "program": "our DFT code", "values": {"volume": 31.69}, "minus_measured": {"volume": 2.99}, "volume_above_measured_percent": 10.4, "magnetic_order": "antiferromagnetic", "vCPU_hours": 11, "longest_run": "Our DFT code, r²SCANh single point (16 atoms, 18 k-points, spin-polarised): 5.1 min on 16 vCPUs (AMD EPYC)"}]}, "without_a_value": [{"methods": ["AM05 in VASP"], "why": "It gave no result. The electrons did not reach self-consistency."}, {"methods": ["r²SCAN-L in VASP", "OFR2 in VASP"], "why": "It gave no result. The electrons settled in another state when the bands were calculated."}], "notes_on_the_results": {"notes_on_several_methods": [{"methods": ["BLYP", "revPBE", "RPBE", "revTPSS", "B3LYP"], "note": "Its relaxation moved far from the starting structure, so its bonding may differ from the real crystal's."}, {"methods": ["BLYP", "PBE", "revPBE", "RPBE", "revTPSS", "PBE+U", "B3LYP", "HSE06", "PBE0"], "note": "Its layers, chains or molecules are all but unbound in this functional, so its volume probably depends on where the relaxation stopped."}, {"methods": ["LAK", "PBE+U", "r²SCAN+U+rVV10", "HSE06+D3", "r²SCAN0", "r²SCANh"], "note": "Its relaxed structure has space group P6_3/mcm."}]}}